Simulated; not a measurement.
{"formula": "InSb", "space_group": "F-43m", "property": "permittivity and refractive index", "units": {}, "notes": ["A static permittivity can change greatly with temperature where a phonon is soft.", "An index that is measured with visible or near-infrared light lies above its long-wavelength limit, and the more so the nearer the light is to the gap.", "The starting structure is a measured one from the Crystallography Open Database, with 2 atoms in the primitive cell.", "A method without structure_from relaxed the crystal itself. Its time sums all of its runs on this crystal, with any search of magnetic orders. A method with structure_from starts from that ground state, whose runs its time leaves out, and so does one with relaxed_again_from, which then relaxes the crystal by its own method. Runs on elements and free atoms, which many crystals share, are mostly left out too. Machines differ, so like runs' times can differ severalfold. K-points are counted before symmetry."], "measured": [{"quantity": "static permittivity", "value": 17.88, "conditions": "at 4 K, by infrared measurement", "source": "quoted by Young and Frederikse, Journal of Physical and Chemical Reference Data, 1973"}, {"quantity": "electronic permittivity", "value": 15.68, "conditions": "at 300 K", "source": "quoted by Skelton et al., arXiv:2005.00277, 2020"}, {"quantity": "refractive index", "value": 3.95, "conditions": "for light of 10.06 μm", "source": "quoted by Ballard et al., University of Michigan Report 2389-11-S, 1959"}], "calculated": {"hybrid functionals": [{"method": "HSE06", "program": "dft", "structure_from": "HSE06", "calculation": "the dielectric response", "qualified_as": {"refractive index": "of the electrons alone, at long wavelengths"}, "values": {"static permittivity": 16.6, "electronic permittivity": 14.5, "refractive index": 3.81}, "minus_measured": {"static permittivity": -1.3, "electronic permittivity": -1.2, "refractive index": -0.14}, "vCPU_hours": 0.76, "longest_run": "HSE06 DFPT permittivity and Born charges with their ground state (2 atoms, 5×5×5 k-mesh, 8×8×8 non-uniform k-mesh for the field's response in a reduced basis, 3×3×3 k-mesh for the exact exchange in that response): 61 s on 16 vCPUs (Intel Xeon)"}, {"method": "HSE06", "program": "dft", "structure_from": "r²SCAN+rVV10", "calculation": "the electrons' response", "qualified_as": {"electronic permittivity": "on the structure from r²SCAN+rVV10", "refractive index": "on the structure from r²SCAN+rVV10, of the electrons alone, at long wavelengths"}, "values": {"electronic permittivity": 14.1, "refractive index": 3.75}, "minus_measured": {"electronic permittivity": -1.6, "refractive index": -0.2}, "vCPU_hours": 0.24, "longest_run": "HSE06 DFPT permittivity and Born charges with their ground state (2 atoms, 5×5×5 k-mesh, 8×8×8 non-uniform k-mesh for the field's response in a reduced basis, 3×3×3 k-mesh for the exact exchange in that response): 50 s on 16 vCPUs (Intel Xeon)"}, {"method": "HSE06+D3", "program": "dft", "structure_from": "HSE06+D3", "calculation": "the dielectric response", "qualified_as": {"refractive index": "of the electrons alone, at long wavelengths"}, "values": {"static permittivity": 14.8, "electronic permittivity": 13.1, "refractive index": 3.62}, "minus_measured": {"static permittivity": -3.1, "electronic permittivity": -2.6, "refractive index": -0.33}, "vCPU_hours": 1.0, "longest_run": "HSE06+D3 DFPT Γ-point phonons with their ground state (2 atoms, 8×8×8 k-mesh): 84 s on 32 vCPUs (Intel Xeon)"}, {"method": "HSEsol", "program": "dft", "structure_from": "HSEsol", "calculation": "the dielectric response", "qualified_as": {"refractive index": "of the electrons alone, at long wavelengths"}, "values": {"static permittivity": 15.8, "electronic permittivity": 14.0, "refractive index": 3.74}, "minus_measured": {"static permittivity": -2.1, "electronic permittivity": -1.7, "refractive index": -0.21}, "vCPU_hours": 1.1, "longest_run": "HSEsol DFPT Γ-point phonons with their ground state (2 atoms, 8×8×8 k-mesh): 97 s on 32 vCPUs (AMD EPYC)"}]}, "without_a_value": [{"methods": ["an absorption spectrum", "an absorption spectrum (gap: G0W0)", "an absorption spectrum (gap: own)"], "why": "It ran, and gave no value of this that we count. Its report says: The unshifted direct gap is under 0.15 eV. The dipoles grow as one over that gap, and a shift doesn't shrink them, so the absorption near the edge can be far too high. These values therefore don't count as results."}, {"methods": ["the dielectric response, on r²SCAN+rVV10"], "why": "It ran, and gave no value of this that we count. Its report says: This tool's values are printed only as calculated, and are too unsure to count as results. In r²SCAN+rVV10 the least direct gap is only 0.11 eV, which is under the limit that we set for relying on the response to a field."}, {"methods": ["a repeat of the dielectric response, on r²SCAN+rVV10"], "why": "It ran, and gave no value of this that we count. Its report says: In r²SCAN+rVV10 the least direct gap is only 0.11 eV, which is under the limit that we set for relying on the response to a field."}, {"methods": ["the dielectric response, on PBE0", "the dielectric response, on r²SCANh", "the dielectric response, on r²SCAN0"], "why": "It ran, and gave no value of this that we count. Its report says: This tool's values are printed only as calculated, and are too unsure to count as results. The response to a field didn't converge with the k-points of our usual mesh, nor with those of a finer one."}, {"methods": ["the dielectric response, on B3LYP"], "why": "Our set-up doesn't run it: A permittivity needs an insulator, and this crystal has no gap, or almost none. That goes by its ground state in B3LYP, whose gap is unsettled, and not by the real crystal."}, {"methods": ["the dielectric response, on LDA"], "why": "Our set-up doesn't run it: A permittivity needs an insulator, and this crystal has no gap, or almost none. That goes by its ground state in LDA, and not by the real crystal."}, {"methods": ["the dielectric response, on PBEsol"], "why": "Our set-up doesn't run it: A permittivity needs an insulator, and this crystal has no gap, or almost none. That goes by its ground state in PBEsol, and not by the real crystal."}, {"methods": ["the dielectric response, on RPBE"], "why": "Our set-up doesn't run it: A permittivity needs an insulator, and this crystal has no gap, or almost none. That goes by its ground state in RPBE, and not by the real crystal."}, {"methods": ["the dielectric response, on revPBE"], "why": "Our set-up doesn't run it: A permittivity needs an insulator, and this crystal has no gap, or almost none. That goes by its ground state in revPBE, and not by the real crystal."}, {"methods": ["the dielectric response, on BLYP"], "why": "Our set-up doesn't run it: A permittivity needs an insulator, and this crystal has no gap, or almost none. That goes by its ground state in BLYP, and not by the real crystal."}, {"methods": ["the dielectric response, on revPBE+D3"], "why": "Our set-up doesn't run it: A permittivity needs an insulator, and this crystal has no gap, or almost none. That goes by its ground state in revPBE+D3, and not by the real crystal."}, {"methods": ["the dielectric response, on r²SCAN"], "why": "Our set-up doesn't run it: A permittivity needs an insulator, and this crystal has no gap, or almost none. That goes by its ground state in r²SCAN, and not by the real crystal."}, {"methods": ["the dielectric response, on r²SCAN+D3"], "why": "It ran, and gave no value of this that we count. Its report says: This tool's values are printed only as calculated, and are too unsure to count as results. In r²SCAN+D3 the least direct gap is only 0.12 eV, which is under the limit that we set for relying on the response to a field."}, {"methods": ["the dielectric response, on r²SCAN+D4"], "why": "It ran, and gave no value of this that we count. Its report says: This tool's values are printed only as calculated, and are too unsure to count as results. In r²SCAN+D4 the gap is only 0.09 eV, which is under the limit that we set for relying on the response to a field."}, {"methods": ["the electrons' response (functional: pbesol)"], "why": "It ran, and gave no value of this that we count. Its report says: Electronic permittivity: no result. In PBEsol the crystal has no gap, or almost none, and so no permittivity."}, {"methods": ["the electrons' response (functional: r2scan)"], "why": "It ran, and gave no value of this that we count. Its report says: This tool's values are printed only as calculated, and are too unsure to count as results. In r²SCAN the least direct gap is under 0.3 eV, which is the limit that we set for relying on the response to a field."}, {"methods": ["an absorption spectrum with spin–orbit coupling"], "why": "It gave no result. With spin–orbit coupling r²SCAN's bands have no gap, against 0.12 eV without it, and a metal's spectrum with the coupling hasn't been set up here."}, {"methods": ["the dielectric response, on PBE"], "why": "Our set-up doesn't run it: A permittivity needs an insulator, and this crystal has no gap, or almost none. That goes by its ground state in PBE, and not by the real crystal."}, {"methods": ["the dielectric response, on PBE+D3"], "why": "Our set-up doesn't run it: A permittivity needs an insulator, and this crystal has no gap, or almost none. That goes by its ground state in PBE+D3, and not by the real crystal."}]}